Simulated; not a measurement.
{"formula": "Rh2CuSn", "space_group": "Fm-3m", "property": "cell", "units": {"volume": "Å³ per atom", "a": "Å"}, "notes": ["The measured volume is a single paper's, mostly at room temperature, and other papers' can differ from it by 1 or 2%.", "A calculated cell leaves out zero-point and thermal expansion, unless its method names them.", "The starting structure is a measured one from the Crystallography Open Database, with 4 atoms in the primitive cell.", "A method without structure_from relaxed the crystal itself. Its time sums all of its runs on this crystal, with any search of magnetic orders. A method with structure_from starts from that ground state, whose runs its time leaves out, and so does one with relaxed_again_from, which then relaxes the crystal by its own method. Runs on elements and free atoms, which many crystals share, are mostly left out too. Machines differ, so like runs' times can differ severalfold. K-points are counted before symmetry."], "measured": [{"quantity": "volume", "value": 14.51, "conditions": "at an unlisted temperature", "source": "Suits, Solid State Communications 18, 423, 1976; COD 1525353"}, {"quantity": "a", "value": 6.146, "conditions": "at an unlisted temperature", "source": "Suits, Solid State Communications 18, 423, 1976; COD 1525353"}], "calculated": {"learned potentials": [{"method": "MACE-MPA-0 (a learned potential that was trained on PBE), at its own relaxed structure and not DFT's", "program": "UPET 0.3.1; MACE 0.3.16; ASE 3.30", "calculation": "a look by learned potentials", "values": {"volume": 15.05}, "minus_measured": {"volume": 0.54}, "vCPU_hours": 0.45, "longest_run": "The learned potentials MACE-MPA-0, PET-MAD, PET-OMat and PET-OMATPES, relaxation in each (16 atoms): 29 s on 4 vCPUs (Intel Xeon)", "time_is_shared_with": ["PET-MAD", "PET-OMATPES", "PET-OMat"]}, {"method": "PET-MAD (a learned potential that was trained on r²SCAN), at its own relaxed structure and not DFT's", "program": "UPET 0.3.1; MACE 0.3.16; ASE 3.30", "calculation": "a look by learned potentials", "values": {"volume": 14.58}, "minus_measured": {"volume": 0.07}, "vCPU_hours": 0.45, "longest_run": "The learned potentials MACE-MPA-0, PET-MAD, PET-OMat and PET-OMATPES, relaxation in each (16 atoms): 29 s on 4 vCPUs (Intel Xeon)", "time_is_shared_with": ["PET-OMATPES", "PET-OMat", "MACE-MPA-0"]}, {"method": "PET-OMat (a learned potential that was trained on PBE), at its own relaxed structure and not DFT's", "program": "UPET 0.3.1; MACE 0.3.16; ASE 3.30", "calculation": "a look by learned potentials", "values": {"volume": 14.98}, "minus_measured": {"volume": 0.47}, "vCPU_hours": 0.45, "longest_run": "The learned potentials MACE-MPA-0, PET-MAD, PET-OMat and PET-OMATPES, relaxation in each (16 atoms): 29 s on 4 vCPUs (Intel Xeon)", "time_is_shared_with": ["PET-MAD", "PET-OMATPES", "MACE-MPA-0"]}, {"method": "PET-OMATPES (a learned potential that was trained on r²SCAN), at its own relaxed structure and not DFT's", "program": "UPET 0.3.1; MACE 0.3.16; ASE 3.30", "calculation": "a look by learned potentials", "values": {"volume": 14.61}, "minus_measured": {"volume": 0.1}, "vCPU_hours": 0.45, "longest_run": "The learned potentials MACE-MPA-0, PET-MAD, PET-OMat and PET-OMATPES, relaxation in each (16 atoms): 29 s on 4 vCPUs (Intel Xeon)", "time_is_shared_with": ["PET-MAD", "PET-OMat", "MACE-MPA-0"]}], "the local density approximation": [{"method": "LDA", "program": "our DFT code", "values": {"volume": 14.01, "a": 6.075}, "minus_measured": {"volume": -0.5, "a": -0.071}, "volume_above_measured_percent": -3.4, "vCPU_hours": 0.043, "longest_run": "Our DFT code, LDA relaxation (4 atoms, 16×16×16 k-mesh, 3 steps): 10 s on 4 vCPUs (Intel Xeon)"}], "GGAs": [{"method": "AM05", "program": "VASP 6.6.1", "values": {"volume": 14.31, "a": 6.118}, "minus_measured": {"volume": -0.2, "a": -0.028}, "volume_above_measured_percent": -1.4}, {"method": "BLYP", "program": "our DFT code", "values": {"volume": 15.86, "a": 6.331}, "minus_measured": {"volume": 1.35, "a": 0.185}, "volume_above_measured_percent": 9.3, "vCPU_hours": 0.043, "longest_run": "Our DFT code, BLYP relaxation (4 atoms, 15×15×15 k-mesh, 2 steps): 8 s on 4 vCPUs (Intel Xeon)"}, {"method": "PBE", "program": "VASP 6.6.1", "values": {"volume": 15.01, "a": 6.216}, "minus_measured": {"volume": 0.5, "a": 0.07}, "volume_above_measured_percent": 3.4}, {"method": "PBE", "program": "our DFT code", "values": {"volume": 15.0, "a": 6.215}, "minus_measured": {"volume": 0.49, "a": 0.069}, "volume_above_measured_percent": 3.4, "vCPU_hours": 0.047, "longest_run": "Our DFT code, PBE relaxation (4 atoms, 15×15×15 k-mesh, 4 steps): 12 s on 4 vCPUs (Intel Xeon)"}, {"method": "PBEsol", "program": "our DFT code", "values": {"volume": 14.38, "a": 6.127}, "minus_measured": {"volume": -0.13, "a": -0.019}, "volume_above_measured_percent": -0.9, "vCPU_hours": 0.042, "longest_run": "Our DFT code, PBEsol relaxation (4 atoms, 15×15×15 k-mesh, 4 steps): 11 s on 4 vCPUs (Intel Xeon)"}, {"method": "PBEsol", "program": "VASP 6.6.1", "values": {"volume": 14.38, "a": 6.128}, "minus_measured": {"volume": -0.13, "a": -0.018}, "volume_above_measured_percent": -0.9}, {"method": "revPBE", "program": "our DFT code", "values": {"volume": 15.25, "a": 6.249}, "minus_measured": {"volume": 0.74, "a": 0.103}, "volume_above_measured_percent": 5.1, "vCPU_hours": 0.042, "longest_run": "Our DFT code, revPBE relaxation (4 atoms, 15×15×15 k-mesh, 4 steps): 11 s on 4 vCPUs (Intel Xeon)"}, {"method": "RPBE", "program": "our DFT code", "values": {"volume": 15.35, "a": 6.262}, "minus_measured": {"volume": 0.84, "a": 0.116}, "volume_above_measured_percent": 5.8, "vCPU_hours": 0.042, "longest_run": "Our DFT code, RPBE relaxation (4 atoms, 15×15×15 k-mesh, 2 steps): 9 s on 4 vCPUs (Intel Xeon)"}], "GGAs with dispersion forces": [{"method": "BEEF-vdW", "program": "VASP 6.6.1", "values": {"volume": 15.26, "a": 6.251}, "minus_measured": {"volume": 0.75, "a": 0.105}, "volume_above_measured_percent": 5.2}, {"method": "optB86b-vdW", "program": "VASP 6.6.1", "values": {"volume": 14.68, "a": 6.171}, "minus_measured": {"volume": 0.17, "a": 0.025}, "volume_above_measured_percent": 1.2}, {"method": "optB88-vdW", "program": "VASP 6.6.1", "values": {"volume": 15.0, "a": 6.214}, "minus_measured": {"volume": 0.49, "a": 0.068}, "volume_above_measured_percent": 3.4}, {"method": "PBE+D3", "program": "our DFT code", "values": {"volume": 14.48, "a": 6.142}, "minus_measured": {"volume": -0.03, "a": -0.004}, "volume_above_measured_percent": -0.2, "vCPU_hours": 0.043, "longest_run": "Our DFT code, PBE+D3 relaxation (4 atoms, 15×15×15 k-mesh, 4 steps): 11 s on 4 vCPUs (Intel Xeon)"}, {"method": "rev-vdW-DF2", "program": "VASP 6.6.1", "values": {"volume": 14.74, "a": 6.178}, "minus_measured": {"volume": 0.23, "a": 0.032}, "volume_above_measured_percent": 1.6}, {"method": "revPBE+D3", "program": "our DFT code", "values": {"volume": 14.24, "a": 6.107}, "minus_measured": {"volume": -0.27, "a": -0.039}, "volume_above_measured_percent": -1.9, "vCPU_hours": 0.048, "longest_run": "Our DFT code, revPBE+D3 relaxation (4 atoms, 16×16×16 k-mesh, 4 steps): 12 s on 4 vCPUs (Intel Xeon)"}, {"method": "rVV10", "program": "VASP 6.6.1", "values": {"volume": 15.36, "a": 6.264}, "minus_measured": {"volume": 0.85, "a": 0.118}, "volume_above_measured_percent": 5.9}, {"method": "vdW-DF-cx", "program": "VASP 6.6.1", "values": {"volume": 14.47, "a": 6.141}, "minus_measured": {"volume": -0.04, "a": -0.005}, "volume_above_measured_percent": -0.3}, {"method": "vdW-DF2", "program": "VASP 6.6.1", "values": {"volume": 16.43, "a": 6.405}, "minus_measured": {"volume": 1.92, "a": 0.259}, "volume_above_measured_percent": 13.2}, {"method": "vdW-DF3-opt2", "program": "VASP 6.6.1", "values": {"volume": 14.69, "a": 6.171}, "minus_measured": {"volume": 0.18, "a": 0.025}, "volume_above_measured_percent": 1.2}], "meta-GGAs": [{"method": "LAK", "program": "VASP 6.6.1", "values": {"volume": 15.41, "a": 6.27}, "minus_measured": {"volume": 0.9, "a": 0.124}, "volume_above_measured_percent": 6.2}, {"method": "MS2", "program": "VASP 6.6.1", "values": {"volume": 14.38, "a": 6.128}, "minus_measured": {"volume": -0.13, "a": -0.018}, "volume_above_measured_percent": -0.9}, {"method": "OFR2", "program": "VASP 6.6.1", "values": {"volume": 14.4, "a": 6.131}, "minus_measured": {"volume": -0.11, "a": -0.015}, "volume_above_measured_percent": -0.8}, {"method": "r²SCAN", "program": "our DFT code", "values": {"volume": 14.56, "a": 6.154}, "minus_measured": {"volume": 0.05, "a": 0.008}, "volume_above_measured_percent": 0.4, "vCPU_hours": 0.06, "longest_run": "Our DFT code, r²SCAN relaxation (4 atoms, 15×15×15 k-mesh, 4 steps): 17 s on 4 vCPUs (AMD EPYC)"}, {"method": "r²SCAN", "program": "VASP 6.6.1", "values": {"volume": 14.58, "a": 6.156}, "minus_measured": {"volume": 0.07, "a": 0.01}, "volume_above_measured_percent": 0.5}, {"method": "r²SCAN", "program": "ABINIT 10.8.3", "values": {"volume": 14.59, "a": 6.158}, "minus_measured": {"volume": 0.08, "a": 0.012}, "volume_above_measured_percent": 0.6}, {"method": "r²SCAN+D3", "program": "our DFT code", "values": {"volume": 14.34, "a": 6.122}, "minus_measured": {"volume": -0.17, "a": -0.024}, "volume_above_measured_percent": -1.2, "vCPU_hours": 0.058, "longest_run": "Our DFT code, r²SCAN+D3 relaxation (4 atoms, 15×15×15 k-mesh, 4 steps): 13 s on 4 vCPUs (Intel Xeon)"}, {"method": "r²SCAN+D4", "program": "our DFT code", "values": {"volume": 14.41, "a": 6.132}, "minus_measured": {"volume": -0.1, "a": -0.014}, "volume_above_measured_percent": -0.7, "vCPU_hours": 0.051, "longest_run": "Our DFT code, r²SCAN+D4 relaxation (4 atoms, 15×15×15 k-mesh, 4 steps): 13 s on 4 vCPUs (Intel Xeon)"}, {"method": "r²SCAN+rVV10", "program": "our DFT code", "values": {"volume": 14.4, "a": 6.131}, "minus_measured": {"volume": -0.11, "a": -0.015}, "volume_above_measured_percent": -0.7, "vCPU_hours": 0.066, "longest_run": "Our DFT code, r²SCAN+rVV10 single point (4 atoms, 8×8×8 k-mesh, spin-polarised, light settings): 7 s on 4 vCPUs (Intel Xeon)"}, {"method": "SCAN", "program": "VASP 6.6.1", "values": {"volume": 14.45, "a": 6.137}, "minus_measured": {"volume": -0.06, "a": -0.009}, "volume_above_measured_percent": -0.4}], "hybrid functionals": [{"method": "B3LYP", "program": "our DFT code", "values": {"volume": 15.22, "a": 6.245}, "minus_measured": {"volume": 0.71, "a": 0.099}, "volume_above_measured_percent": 4.9, "vCPU_hours": 1.0, "longest_run": "Our DFT code, B3LYP relaxation (4 atoms, 7×7×7 k-mesh, 5 steps): 91 s on 16 vCPUs (Intel Xeon)"}, {"method": "HSE06", "program": "our DFT code", "values": {"volume": 14.49, "a": 6.144}, "minus_measured": {"volume": -0.02, "a": -0.002}, "volume_above_measured_percent": -0.1, "vCPU_hours": 0.99, "longest_run": "Our DFT code, HSE06 relaxation (4 atoms, 7×7×7 k-mesh, 4 steps): 81 s on 16 vCPUs (AMD EPYC)"}, {"method": "HSE06+D3", "program": "our DFT code", "values": {"volume": 13.87, "a": 6.054}, "minus_measured": {"volume": -0.64, "a": -0.092}, "volume_above_measured_percent": -4.4, "vCPU_hours": 0.96, "longest_run": "Our DFT code, HSE06+D3 relaxation (4 atoms, 7×7×7 k-mesh, 5 steps): 74 s on 16 vCPUs (AMD EPYC)"}, {"method": "HSEsol", "program": "our DFT code", "values": {"volume": 14.11, "a": 6.089}, "minus_measured": {"volume": -0.4, "a": -0.057}, "volume_above_measured_percent": -2.8, "vCPU_hours": 1.2, "longest_run": "Our DFT code, HSEsol relaxation (4 atoms, 7×7×7 k-mesh, 5 steps): 1.7 min on 16 vCPUs (AMD EPYC)"}, {"method": "PBE0", "program": "our DFT code", "values": {"volume": 14.49, "a": 6.143}, "minus_measured": {"volume": -0.02, "a": -0.003}, "volume_above_measured_percent": -0.1, "vCPU_hours": 0.85, "longest_run": "Our DFT code, PBE0 relaxation (4 atoms, 7×7×7 k-mesh, 4 steps): 66 s on 16 vCPUs (AMD EPYC)"}, {"method": "r²SCAN0", "program": "our DFT code", "values": {"volume": 14.25, "a": 6.109}, "minus_measured": {"volume": -0.26, "a": -0.037}, "volume_above_measured_percent": -1.8, "vCPU_hours": 0.86, "longest_run": "Our DFT code, r²SCAN0 relaxation (4 atoms, 7×7×7 k-mesh, 5 steps): 75 s on 16 vCPUs (AMD EPYC)"}, {"method": "r²SCANh", "program": "our DFT code", "values": {"volume": 14.43, "a": 6.135}, "minus_measured": {"volume": -0.08, "a": -0.011}, "volume_above_measured_percent": -0.6, "vCPU_hours": 1.0, "longest_run": "Our DFT code, r²SCANh single point (4 atoms, 7×7×7 k-mesh, spin-polarised): 74 s on 16 vCPUs (AMD EPYC)"}]}, "without_a_value": [{"methods": ["revTPSS in VASP"], "why": "Our set-up doesn't run it."}, {"methods": ["r²SCAN-L in VASP"], "why": "Our set-up doesn't run it."}]}